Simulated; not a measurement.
{"formula": "Rb2O", "space_group": "Fm-3m", "property": "cell", "units": {"volume": "Å³ per atom", "a": "Å"}, "notes": ["The measured volume is a single paper's, mostly at room temperature, and other papers' can differ from it by 1 or 2%.", "A calculated cell leaves out zero-point and thermal expansion, unless its method names them.", "The starting structure is a measured one from the Crystallography Open Database, with 3 atoms in the primitive cell.", "A method without structure_from relaxed the crystal itself. Its time sums all of its runs on this crystal, with any search of magnetic orders. A method with structure_from starts from that ground state, whose runs its time leaves out, and so does one with relaxed_again_from, which then relaxes the crystal by its own method. Runs on elements and free atoms, which many crystals share, are mostly left out too. Machines differ, so like runs' times can differ severalfold. K-points are counted before symmetry."], "measured": [{"quantity": "volume", "value": 25.52, "conditions": "at an unlisted temperature", "source": "Wyckoff, Crystal Structures, volume 1, 1963; COD 9009067"}, {"quantity": "a", "value": 6.74, "conditions": "at an unlisted temperature", "source": "Wyckoff, Crystal Structures, volume 1, 1963; COD 9009067"}], "calculated": {"learned potentials": [{"method": "MACE-MPA-0 (a learned potential that was trained on PBE), at its own relaxed structure and not DFT's", "program": "UPET 0.3.1; MACE 0.3.16; ASE 3.30", "calculation": "a look by learned potentials", "values": {"volume": 26.47}, "minus_measured": {"volume": 0.95}, "vCPU_hours": 0.43, "longest_run": "The learned potentials MACE-MPA-0, PET-MAD, PET-OMat and PET-OMATPES, relaxation in each (8 atoms): 48 s on 4 vCPUs (AMD EPYC)", "time_is_shared_with": ["PET-MAD", "PET-OMATPES", "PET-OMat"]}, {"method": "PET-MAD (a learned potential that was trained on r²SCAN), at its own relaxed structure and not DFT's", "program": "UPET 0.3.1; MACE 0.3.16; ASE 3.30", "calculation": "a look by learned potentials", "values": {"volume": 25.71}, "minus_measured": {"volume": 0.19}, "vCPU_hours": 0.43, "longest_run": "The learned potentials MACE-MPA-0, PET-MAD, PET-OMat and PET-OMATPES, relaxation in each (8 atoms): 48 s on 4 vCPUs (AMD EPYC)", "time_is_shared_with": ["PET-OMATPES", "PET-OMat", "MACE-MPA-0"]}, {"method": "PET-OMat (a learned potential that was trained on PBE), at its own relaxed structure and not DFT's", "program": "UPET 0.3.1; MACE 0.3.16; ASE 3.30", "calculation": "a look by learned potentials", "values": {"volume": 26.95}, "minus_measured": {"volume": 1.43}, "vCPU_hours": 0.43, "longest_run": "The learned potentials MACE-MPA-0, PET-MAD, PET-OMat and PET-OMATPES, relaxation in each (8 atoms): 48 s on 4 vCPUs (AMD EPYC)", "time_is_shared_with": ["PET-MAD", "PET-OMATPES", "MACE-MPA-0"]}, {"method": "PET-OMATPES (a learned potential that was trained on r²SCAN), at its own relaxed structure and not DFT's", "program": "UPET 0.3.1; MACE 0.3.16; ASE 3.30", "calculation": "a look by learned potentials", "values": {"volume": 25.62}, "minus_measured": {"volume": 0.1}, "vCPU_hours": 0.43, "longest_run": "The learned potentials MACE-MPA-0, PET-MAD, PET-OMat and PET-OMATPES, relaxation in each (8 atoms): 48 s on 4 vCPUs (AMD EPYC)", "time_is_shared_with": ["PET-MAD", "PET-OMat", "MACE-MPA-0"]}], "the local density approximation": [{"method": "LDA", "program": "our DFT code", "values": {"volume": 23.25, "a": 6.535}, "minus_measured": {"volume": -2.27, "a": -0.205}, "volume_above_measured_percent": -8.9, "vCPU_hours": 0.018, "longest_run": "Our DFT code, LDA single point (3 atoms, 5×5×5 k-mesh, spin-polarised): 3 s on 4 vCPUs (AMD EPYC)"}], "GGAs": [{"method": "AM05", "program": "VASP 6.6.1", "values": {"volume": 25.88, "a": 6.772}, "minus_measured": {"volume": 0.36, "a": 0.032}, "volume_above_measured_percent": 1.4}, {"method": "BLYP", "program": "our DFT code", "values": {"volume": 28.47, "a": 6.99}, "minus_measured": {"volume": 2.95, "a": 0.25}, "volume_above_measured_percent": 11.6, "vCPU_hours": 0.019, "longest_run": "Our DFT code, BLYP single point with band energies (3 atoms, 5×5×5 k-mesh, bands at 47 k-points): 5 s on 4 vCPUs (Intel Xeon)"}, {"method": "PBE", "program": "VASP 6.6.1", "values": {"volume": 26.99, "a": 6.867}, "minus_measured": {"volume": 1.47, "a": 0.127}, "volume_above_measured_percent": 5.8}, {"method": "PBE", "program": "our DFT code", "values": {"volume": 27.04, "a": 6.872}, "minus_measured": {"volume": 1.52, "a": 0.132}, "volume_above_measured_percent": 6.0, "vCPU_hours": 0.016, "longest_run": "Our DFT code, PBE single point (3 atoms, 5×5×5 k-mesh, spin-polarised): 3 s on 4 vCPUs (AMD EPYC)"}, {"method": "PBEsol", "program": "our DFT code", "values": {"volume": 24.97, "a": 6.692}, "minus_measured": {"volume": -0.55, "a": -0.048}, "volume_above_measured_percent": -2.1, "vCPU_hours": 0.018, "longest_run": "Our DFT code, PBEsol single point with band energies (3 atoms, 5×5×5 k-mesh, bands at 47 k-points): 5 s on 4 vCPUs (Intel Xeon)"}, {"method": "PBEsol", "program": "VASP 6.6.1", "values": {"volume": 24.97, "a": 6.692}, "minus_measured": {"volume": -0.55, "a": -0.048}, "volume_above_measured_percent": -2.1}, {"method": "revPBE", "program": "our DFT code", "values": {"volume": 28.78, "a": 7.016}, "minus_measured": {"volume": 3.26, "a": 0.276}, "volume_above_measured_percent": 12.8, "vCPU_hours": 0.018, "longest_run": "Our DFT code, revPBE single point with band energies (3 atoms, 5×5×5 k-mesh, bands at 47 k-points): 4 s on 4 vCPUs (Intel Xeon)"}, {"method": "RPBE", "program": "our DFT code", "values": {"volume": 29.39, "a": 7.065}, "minus_measured": {"volume": 3.87, "a": 0.325}, "volume_above_measured_percent": 15.2, "vCPU_hours": 0.016, "longest_run": "Our DFT code, RPBE single point (3 atoms, 5×5×5 k-mesh, spin-polarised): 3 s on 4 vCPUs (AMD EPYC)"}], "GGAs with dispersion forces": [{"method": "BEEF-vdW", "program": "VASP 6.6.1", "values": {"volume": 28.09, "a": 6.96}, "minus_measured": {"volume": 2.57, "a": 0.22}, "volume_above_measured_percent": 10.1}, {"method": "optB86b-vdW", "program": "VASP 6.6.1", "values": {"volume": 25.44, "a": 6.733}, "minus_measured": {"volume": -0.08, "a": -0.007}, "volume_above_measured_percent": -0.3}, {"method": "optB88-vdW", "program": "VASP 6.6.1", "values": {"volume": 25.66, "a": 6.753}, "minus_measured": {"volume": 0.14, "a": 0.013}, "volume_above_measured_percent": 0.6}, {"method": "PBE+D3", "program": "our DFT code", "values": {"volume": 25.73, "a": 6.759}, "minus_measured": {"volume": 0.21, "a": 0.019}, "volume_above_measured_percent": 0.9, "vCPU_hours": 0.019, "longest_run": "Our DFT code, PBE+D3 single point with band energies (3 atoms, 5×5×5 k-mesh, bands at 47 k-points): 5 s on 4 vCPUs (Intel Xeon)"}, {"method": "rev-vdW-DF2", "program": "VASP 6.6.1", "values": {"volume": 25.6, "a": 6.748}, "minus_measured": {"volume": 0.08, "a": 0.008}, "volume_above_measured_percent": 0.3}, {"method": "revPBE+D3", "program": "our DFT code", "values": {"volume": 26.41, "a": 6.818}, "minus_measured": {"volume": 0.89, "a": 0.078}, "volume_above_measured_percent": 3.5, "vCPU_hours": 0.017, "longest_run": "Our DFT code, revPBE+D3 single point (3 atoms, 5×5×5 k-mesh, spin-polarised): 3 s on 4 vCPUs (AMD EPYC)"}, {"method": "rVV10", "program": "VASP 6.6.1", "values": {"volume": 26.14, "a": 6.795}, "minus_measured": {"volume": 0.62, "a": 0.055}, "volume_above_measured_percent": 2.5}, {"method": "vdW-DF-cx", "program": "VASP 6.6.1", "values": {"volume": 25.25, "a": 6.717}, "minus_measured": {"volume": -0.27, "a": -0.023}, "volume_above_measured_percent": -1.0}, {"method": "vdW-DF2", "program": "VASP 6.6.1", "values": {"volume": 27.95, "a": 6.948}, "minus_measured": {"volume": 2.43, "a": 0.208}, "volume_above_measured_percent": 9.5}, {"method": "vdW-DF3-opt2", "program": "VASP 6.6.1", "values": {"volume": 25.29, "a": 6.72}, "minus_measured": {"volume": -0.23, "a": -0.02}, "volume_above_measured_percent": -0.9}], "meta-GGAs": [{"method": "LAK", "program": "VASP 6.6.1", "values": {"volume": 25.79, "a": 6.764}, "minus_measured": {"volume": 0.27, "a": 0.024}, "volume_above_measured_percent": 1.1}, {"method": "MS2", "program": "VASP 6.6.1", "values": {"volume": 25.22, "a": 6.714}, "minus_measured": {"volume": -0.3, "a": -0.026}, "volume_above_measured_percent": -1.2}, {"method": "revTPSS", "program": "VASP 6.6.1", "values": {"volume": 26.05, "a": 6.786}, "minus_measured": {"volume": 0.53, "a": 0.046}, "volume_above_measured_percent": 2.1}, {"method": "r²SCAN", "program": "our DFT code", "values": {"volume": 25.59, "a": 6.746}, "minus_measured": {"volume": 0.07, "a": 0.006}, "volume_above_measured_percent": 0.3, "vCPU_hours": 0.03, "longest_run": "Our DFT code, r²SCAN single point with band energies (3 atoms, 5×5×5 k-mesh, bands at 47 k-points): 8 s on 4 vCPUs (Intel Xeon)"}, {"method": "r²SCAN", "program": "VASP 6.6.1", "values": {"volume": 25.67, "a": 6.753}, "minus_measured": {"volume": 0.15, "a": 0.013}, "volume_above_measured_percent": 0.6}, {"method": "r²SCAN", "program": "ABINIT 10.8.3", "values": {"volume": 26.04, "a": 6.786}, "minus_measured": {"volume": 0.52, "a": 0.046}, "volume_above_measured_percent": 2.0}, {"method": "r²SCAN+D3", "program": "our DFT code", "values": {"volume": 25.05, "a": 6.698}, "minus_measured": {"volume": -0.47, "a": -0.042}, "volume_above_measured_percent": -1.8, "vCPU_hours": 0.019, "longest_run": "Our DFT code, r²SCAN+D3 relaxation (3 atoms, 5×5×5 k-mesh, 6 steps): 4 s on 4 vCPUs (AMD EPYC)"}, {"method": "r²SCAN+D4", "program": "our DFT code", "values": {"volume": 25.4, "a": 6.73}, "minus_measured": {"volume": -0.12, "a": -0.01}, "volume_above_measured_percent": -0.5, "vCPU_hours": 0.016, "longest_run": "Our DFT code, r²SCAN+D4 single point (3 atoms, 5×5×5 k-mesh, spin-polarised): 3 s on 4 vCPUs (AMD EPYC)"}, {"method": "r²SCAN+rVV10", "program": "our DFT code", "values": {"volume": 24.97, "a": 6.691}, "minus_measured": {"volume": -0.55, "a": -0.049}, "volume_above_measured_percent": -2.1, "vCPU_hours": 0.021, "longest_run": "Our DFT code, r²SCAN+rVV10 single point with band energies (3 atoms, 5×5×5 k-mesh, bands at 47 k-points): 6 s on 4 vCPUs (Intel Xeon)"}], "hybrid functionals": [{"method": "B3LYP", "program": "our DFT code", "values": {"volume": 27.07, "a": 6.874}, "minus_measured": {"volume": 1.55, "a": 0.134}, "volume_above_measured_percent": 6.1, "vCPU_hours": 0.088, "longest_run": "Our DFT code, r²SCAN single point (3 atoms, 8×8×8 k-mesh): 7 s on 4 vCPUs (Intel Xeon)"}, {"method": "HSE06", "program": "our DFT code", "values": {"volume": 25.89, "a": 6.773}, "minus_measured": {"volume": 0.37, "a": 0.033}, "volume_above_measured_percent": 1.5, "vCPU_hours": 0.084, "longest_run": "Our DFT code, r²SCAN single point (3 atoms, 8×8×8 k-mesh): 7 s on 4 vCPUs (Intel Xeon)"}, {"method": "HSE06", "program": "VASP 6.6.1", "values": {"volume": 25.94, "a": 6.777}, "minus_measured": {"volume": 0.42, "a": 0.037}, "volume_above_measured_percent": 1.7}, {"method": "HSE06+D3", "program": "our DFT code", "values": {"volume": 23.99, "a": 6.603}, "minus_measured": {"volume": -1.53, "a": -0.137}, "volume_above_measured_percent": -6.0, "vCPU_hours": 0.08, "longest_run": "Our DFT code, HSE06+D3 relaxation (3 atoms, 4×4×4 k-mesh, 6 steps): 6 s on 16 vCPUs (AMD EPYC)"}, {"method": "HSEsol", "program": "our DFT code", "values": {"volume": 24.48, "a": 6.648}, "minus_measured": {"volume": -1.04, "a": -0.092}, "volume_above_measured_percent": -4.1, "vCPU_hours": 0.076, "longest_run": "Our DFT code, r²SCAN single point (3 atoms, 8×8×8 k-mesh): 7 s on 4 vCPUs (Intel Xeon)"}, {"method": "PBE0", "program": "our DFT code", "values": {"volume": 25.81, "a": 6.766}, "minus_measured": {"volume": 0.29, "a": 0.026}, "volume_above_measured_percent": 1.1, "vCPU_hours": 0.08, "longest_run": "Our DFT code, r²SCAN single point (3 atoms, 8×8×8 k-mesh): 7 s on 4 vCPUs (Intel Xeon)"}, {"method": "r²SCAN0", "program": "our DFT code", "values": {"volume": 25.03, "a": 6.697}, "minus_measured": {"volume": -0.49, "a": -0.043}, "volume_above_measured_percent": -1.9, "vCPU_hours": 0.089, "longest_run": "Our DFT code, r²SCAN0 single point with band energies (3 atoms, 5×5×5 k-mesh, bands at 2 k-points): 8 s on 16 vCPUs (Intel Xeon)"}, {"method": "r²SCANh", "program": "our DFT code", "values": {"volume": 25.41, "a": 6.731}, "minus_measured": {"volume": -0.11, "a": -0.009}, "volume_above_measured_percent": -0.4, "vCPU_hours": 0.081, "longest_run": "Our DFT code, r²SCAN single point (3 atoms, 8×8×8 k-mesh): 7 s on 4 vCPUs (Intel Xeon)"}]}, "without_a_value": [{"methods": ["SCAN in VASP"], "why": "Our set-up doesn't run it."}, {"methods": ["r²SCAN-L in VASP"], "why": "Our set-up doesn't run it."}, {"methods": ["OFR2 in VASP"], "why": "Our set-up doesn't run it."}]}